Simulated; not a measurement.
{"formula": "Si", "space_group": "Fd-3m", "property": "sound and Debye temperature", "units": {"Debye temperature": "K"}, "notes": ["The starting structure is a measured one from the Crystallography Open Database, with 2 atoms in the primitive cell.", "A method without structure_from relaxed the crystal itself. Its time sums all of its runs on this crystal, with any search of magnetic orders. A method with structure_from starts from that ground state, whose runs its time leaves out, and so does one with relaxed_again_from, which then relaxes the crystal by its own method. Runs on elements and free atoms, which many crystals share, are mostly left out too. Machines differ, so like runs' times can differ severalfold. K-points are counted before symmetry."], "measured": [{"quantity": "Debye temperature", "value": 645, "conditions": "in the low-temperature limit", "source": "quoted by Chen and Sundman, Acta Materialia, 2001"}], "calculated": {"the local density approximation": [{"method": "LDA, from the elastic constants", "program": "our DFT code", "structure_from": "LDA", "calculation": "Christoffel's equation for sound", "values": {"Debye temperature": 628}, "minus_measured": {"Debye temperature": -17}, "vCPU_hours": 0.049, "longest_run": "Our DFT code, LDA relaxation in a fixed cell for the elastic constants (2 atoms, 21×21×21 k-mesh, 3 steps): 6 s on 16 vCPUs (Intel Xeon)"}], "GGAs": [{"method": "AM05, from the elastic constants", "program": "VASP 6.6.1", "structure_from": "AM05", "calculation": "Christoffel's equation for sound", "values": {"Debye temperature": 625}, "minus_measured": {"Debye temperature": -20}}, {"method": "BLYP, from the elastic constants", "program": "our DFT code", "structure_from": "BLYP", "calculation": "Christoffel's equation for sound", "values": {"Debye temperature": 635}, "minus_measured": {"Debye temperature": -10}, "vCPU_hours": 0.02, "longest_run": "Our DFT code, BLYP relaxation in a fixed cell for the elastic constants (2 atoms, 11×11×11 k-mesh, 3 steps): 9 s on 4 vCPUs (Intel Xeon)"}, {"method": "PBE, from the elastic constants", "program": "our DFT code", "structure_from": "PBE", "calculation": "Christoffel's equation for sound", "values": {"Debye temperature": 627}, "minus_measured": {"Debye temperature": -18}, "vCPU_hours": 0.0078, "longest_run": "Our DFT code, PBE relaxation in a fixed cell for the elastic constants (2 atoms, 11×11×11 k-mesh, 3 steps): 4 s on 4 vCPUs (Intel Xeon)"}, {"method": "PBEsol, from the elastic constants", "program": "our DFT code", "structure_from": "PBEsol", "calculation": "Christoffel's equation for sound", "values": {"Debye temperature": 621}, "minus_measured": {"Debye temperature": -24}, "vCPU_hours": 0.013, "longest_run": "Our DFT code, PBEsol relaxation in a fixed cell for the elastic constants (2 atoms, 11×11×11 k-mesh, 3 steps): 8 s on 4 vCPUs (Intel Xeon)"}, {"method": "revPBE, from the elastic constants", "program": "our DFT code", "structure_from": "revPBE", "calculation": "Christoffel's equation for sound", "values": {"Debye temperature": 627}, "minus_measured": {"Debye temperature": -18}, "vCPU_hours": 0.0067, "longest_run": "Our DFT code, revPBE relaxation in a fixed cell for the elastic constants (2 atoms, 11×11×11 k-mesh, 3 steps): 3 s on 4 vCPUs (Intel Xeon)"}, {"method": "RPBE, from the elastic constants", "program": "our DFT code", "structure_from": "RPBE", "calculation": "Christoffel's equation for sound", "values": {"Debye temperature": 627}, "minus_measured": {"Debye temperature": -18}, "vCPU_hours": 0.0089, "longest_run": "Our DFT code, RPBE relaxation in a fixed cell for the elastic constants (2 atoms, 11×11×11 k-mesh, 3 steps): 4 s on 4 vCPUs (Intel Xeon)"}], "GGAs with dispersion forces": [{"method": "BEEF-vdW, from the elastic constants", "program": "VASP 6.6.1", "structure_from": "BEEF-vdW", "calculation": "Christoffel's equation for sound", "values": {"Debye temperature": 640}, "minus_measured": {"Debye temperature": -5}}, {"method": "optB86b-vdW, from the elastic constants", "program": "VASP 6.6.1", "structure_from": "optB86b-vdW", "calculation": "Christoffel's equation for sound", "values": {"Debye temperature": 627}, "minus_measured": {"Debye temperature": -18}}, {"method": "optB88-vdW, from the elastic constants", "program": "VASP 6.6.1", "structure_from": "optB88-vdW", "calculation": "Christoffel's equation for sound", "values": {"Debye temperature": 633}, "minus_measured": {"Debye temperature": -12}}, {"method": "PBE+D3, from the elastic constants", "program": "our DFT code", "structure_from": "PBE+D3", "calculation": "Christoffel's equation for sound", "values": {"Debye temperature": 629}, "minus_measured": {"Debye temperature": -16}, "vCPU_hours": 0.013, "longest_run": "Our DFT code, PBE+D3 relaxation in a fixed cell for the elastic constants (2 atoms, 11×11×11 k-mesh, 3 steps): 7 s on 4 vCPUs (Intel Xeon)"}, {"method": "rev-vdW-DF2, from the elastic constants", "program": "VASP 6.6.1", "structure_from": "rev-vdW-DF2", "calculation": "Christoffel's equation for sound", "values": {"Debye temperature": 627}, "minus_measured": {"Debye temperature": -18}}, {"method": "revPBE+D3, from the elastic constants", "program": "our DFT code", "structure_from": "revPBE+D3", "calculation": "Christoffel's equation for sound", "caution": "Some of these results are doubtful; see the notes after them.", "values": {"Debye temperature": 631}, "minus_measured": {"Debye temperature": -14}, "vCPU_hours": 0.0067, "longest_run": "Our DFT code, revPBE+D3 relaxation in a fixed cell for the elastic constants (2 atoms, 11×11×11 k-mesh, 3 steps): 3 s on 4 vCPUs (Intel Xeon)", "notes_on_the_results": {"notes": ["D3's coefficients change steeply with this crystal's size, which may have given it a false cell, energy, modulus or magnetic order."]}}, {"method": "rVV10, from the elastic constants", "program": "VASP 6.6.1", "structure_from": "rVV10", "calculation": "Christoffel's equation for sound", "values": {"Debye temperature": 632}, "minus_measured": {"Debye temperature": -13}}, {"method": "vdW-DF-cx, from the elastic constants", "program": "VASP 6.6.1", "structure_from": "vdW-DF-cx", "calculation": "Christoffel's equation for sound", "values": {"Debye temperature": 624}, "minus_measured": {"Debye temperature": -21}}, {"method": "vdW-DF2, from the elastic constants", "program": "VASP 6.6.1", "structure_from": "vdW-DF2", "calculation": "Christoffel's equation for sound", "values": {"Debye temperature": 636}, "minus_measured": {"Debye temperature": -9}}, {"method": "vdW-DF3-opt2, from the elastic constants", "program": "VASP 6.6.1", "structure_from": "vdW-DF3-opt2", "calculation": "Christoffel's equation for sound", "values": {"Debye temperature": 626}, "minus_measured": {"Debye temperature": -19}}], "meta-GGAs": [{"method": "LAK, from the elastic constants", "program": "VASP 6.6.1", "structure_from": "LAK", "calculation": "Christoffel's equation for sound", "values": {"Debye temperature": 687}, "minus_measured": {"Debye temperature": 42}}, {"method": "MS2, from the elastic constants", "program": "VASP 6.6.1", "structure_from": "MS2", "calculation": "Christoffel's equation for sound", "values": {"Debye temperature": 667}, "minus_measured": {"Debye temperature": 22}}, {"method": "OFR2, from the elastic constants", "program": "VASP 6.6.1", "structure_from": "OFR2", "calculation": "Christoffel's equation for sound", "values": {"Debye temperature": 642}, "minus_measured": {"Debye temperature": -3}}, {"method": "revTPSS, from the elastic constants", "program": "VASP 6.6.1", "structure_from": "revTPSS", "calculation": "Christoffel's equation for sound", "values": {"Debye temperature": 628}, "minus_measured": {"Debye temperature": -17}}, {"method": "r²SCAN+D3, from the elastic constants", "program": "our DFT code", "structure_from": "r²SCAN+D3", "calculation": "Christoffel's equation for sound", "values": {"Debye temperature": 657}, "minus_measured": {"Debye temperature": 12}, "vCPU_hours": 0.011, "longest_run": "Our DFT code, r²SCAN+D3 relaxation in a fixed cell for the elastic constants (2 atoms, 11×11×11 k-mesh, 3 steps): 5 s on 4 vCPUs (Intel Xeon)"}, {"method": "r²SCAN+D4, from the elastic constants", "program": "our DFT code", "structure_from": "r²SCAN+D4", "calculation": "Christoffel's equation for sound", "values": {"Debye temperature": 657}, "minus_measured": {"Debye temperature": 12}, "vCPU_hours": 0.02, "longest_run": "Our DFT code, r²SCAN+D4 relaxation in a fixed cell for the elastic constants (2 atoms, 11×11×11 k-mesh, 3 steps): 7 s on 4 vCPUs (Intel Xeon)"}, {"method": "r²SCAN+rVV10, from the elastic constants", "program": "our DFT code", "structure_from": "r²SCAN+rVV10", "calculation": "Christoffel's equation for sound", "values": {"Debye temperature": 654}, "minus_measured": {"Debye temperature": 9}, "vCPU_hours": 0.016, "longest_run": "Our DFT code, r²SCAN+rVV10 relaxation in a fixed cell for the elastic constants (2 atoms, 11×11×11 k-mesh, 3 steps): 7 s on 4 vCPUs (Intel Xeon)"}, {"method": "r²SCAN, from the elastic constants", "program": "our DFT code", "structure_from": "r²SCAN", "calculation": "Christoffel's equation for sound", "values": {"Debye temperature": 656}, "minus_measured": {"Debye temperature": 11}, "vCPU_hours": 0.013, "longest_run": "Our DFT code, r²SCAN relaxation in a fixed cell for the elastic constants (2 atoms, 11×11×11 k-mesh, 3 steps): 6 s on 4 vCPUs (Intel Xeon)"}, {"method": "r²SCAN, from the elastic constants", "program": "VASP 6.6.1", "structure_from": "r²SCAN", "calculation": "Christoffel's equation for sound", "values": {"Debye temperature": 659}, "minus_measured": {"Debye temperature": 14}}, {"method": "SCAN, from the elastic constants", "program": "VASP 6.6.1", "structure_from": "SCAN", "calculation": "Christoffel's equation for sound", "values": {"Debye temperature": 665}, "minus_measured": {"Debye temperature": 20}}], "hybrid functionals": [{"method": "B3LYP, from the polycrystal's moduli", "program": "our DFT code", "structure_from": "B3LYP", "calculation": "small strains in a hybrid", "notes": ["Our DFT code strained the relaxed crystal in B3LYP. Its stresses are corrected for a coarse k-mesh by runs of r²SCAN."], "values": {"Debye temperature": 668}, "minus_measured": {"Debye temperature": 23}, "vCPU_hours": 0.15, "longest_run": "Our DFT code, B3LYP relaxation in a fixed cell for the elastic constants (2 atoms, 6×6×6 k-mesh, 3 steps): 21 s on 16 vCPUs (Intel Xeon)"}, {"method": "HSE06+D3, from the polycrystal's moduli", "program": "our DFT code", "structure_from": "HSE06+D3", "calculation": "small strains in HSE06", "notes": ["Our DFT code strained the relaxed crystal in HSE06+D3. Its stresses are corrected for a coarse k-mesh by runs of r²SCAN+rVV10."], "values": {"Debye temperature": 662}, "minus_measured": {"Debye temperature": 17}, "vCPU_hours": 0.1, "longest_run": "Our DFT code, HSE06+D3 relaxation in a fixed cell for the elastic constants (2 atoms, 6×6×6 k-mesh, 2 steps): 8 s on 16 vCPUs (Intel Xeon)"}, {"method": "HSE06, from the polycrystal's moduli", "program": "our DFT code", "structure_from": "HSE06", "calculation": "small strains in HSE06", "notes": ["Our DFT code strained the relaxed crystal in HSE06. Its stresses are corrected for a coarse k-mesh by runs of r²SCAN."], "values": {"Debye temperature": 659}, "minus_measured": {"Debye temperature": 14}, "vCPU_hours": 0.093, "longest_run": "Our DFT code, r²SCAN relaxation in a fixed cell for the elastic constants (2 atoms, 11×11×11 k-mesh, 3 steps): 18 s on 4 vCPUs (Intel Xeon)"}, {"method": "HSEsol, from the polycrystal's moduli", "program": "our DFT code", "structure_from": "HSEsol", "calculation": "small strains in a hybrid", "notes": ["Our DFT code strained the relaxed crystal in HSEsol. Its stresses are corrected for a coarse k-mesh by runs of r²SCAN."], "values": {"Debye temperature": 656}, "minus_measured": {"Debye temperature": 11}, "vCPU_hours": 0.1, "longest_run": "Our DFT code, HSEsol relaxation in a fixed cell for the elastic constants (2 atoms, 6×6×6 k-mesh, 1 step): 13 s on 16 vCPUs (AMD EPYC)"}, {"method": "PBE0, from the polycrystal's moduli", "program": "our DFT code", "structure_from": "PBE0", "calculation": "small strains in a hybrid", "notes": ["Our DFT code strained the relaxed crystal in PBE0. Its stresses are corrected for a coarse k-mesh by runs of r²SCAN."], "values": {"Debye temperature": 661}, "minus_measured": {"Debye temperature": 16}, "vCPU_hours": 0.1, "longest_run": "Our DFT code, PBE0 relaxation in a fixed cell for the elastic constants (2 atoms, 6×6×6 k-mesh, 1 step): 12 s on 16 vCPUs (AMD EPYC)"}, {"method": "r²SCAN0, from the polycrystal's moduli", "program": "our DFT code", "structure_from": "r²SCAN0", "calculation": "small strains in a hybrid", "notes": ["Our DFT code strained the relaxed crystal in r²SCAN0. Its stresses are corrected for a coarse k-mesh by runs of r²SCAN."], "values": {"Debye temperature": 676}, "minus_measured": {"Debye temperature": 31}, "vCPU_hours": 0.19, "longest_run": "Our DFT code, r²SCAN0 relaxation in a fixed cell for the elastic constants (2 atoms, 6×6×6 k-mesh, 2 steps): 25 s on 16 vCPUs (Intel Xeon)"}, {"method": "r²SCANh, from the polycrystal's moduli", "program": "our DFT code", "structure_from": "r²SCANh", "calculation": "small strains in a hybrid", "notes": ["Our DFT code strained the relaxed crystal in r²SCANh. Its stresses are corrected for a coarse k-mesh by runs of r²SCAN."], "values": {"Debye temperature": 666}, "minus_measured": {"Debye temperature": 21}, "vCPU_hours": 0.16, "longest_run": "Our DFT code, r²SCANh relaxation in a fixed cell for the elastic constants (2 atoms, 6×6×6 k-mesh, 2 steps): 17 s on 16 vCPUs (Intel Xeon)"}]}}